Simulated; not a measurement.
{"formula": "Ir", "space_group": "Fm-3m", "property": "stiffness", "units": {"bulk modulus": "GPa", "isotropic shear modulus": "GPa", "isotropic Young's modulus": "GPa", "elastic constant C₁₁": "GPa", "elastic constant C₁₂": "GPa", "elastic constant C₄₄": "GPa", "hardness": "GPa"}, "notes": ["Crystals usually soften as they warm, so a modulus that is measured at room temperature tends to lie below the true one at 0 K.", "A hardness depends on the load, and on the sample's defects and grain size.", "The starting structure is a measured one from the Crystallography Open Database, with 1 atom in the primitive cell.", "Each ground state has the lowest of a few collinear magnetic orders, which needn't be the real crystal's.", "A method without structure_from relaxed the crystal itself. Its time sums all of its runs on this crystal, with any search of magnetic orders. A method with structure_from starts from that ground state, whose runs its time leaves out, and so does one with relaxed_again_from, which then relaxes the crystal by its own method. Runs on elements and free atoms, which many crystals share, are mostly left out too. Machines differ, so like runs' times can differ severalfold. K-points are counted before symmetry."], "notes_on_several_methods": [{"methods": ["B3LYP", "PBE0", "r²SCAN0", "r²SCANh"], "note": "With unscreened exchange a metal's shear constants may be further off."}], "caution": "Some of these results are doubtful; see the notes after them.", "measured": [{"quantity": "bulk modulus", "value": 355, "source": "quoted by Mehl and Papaconstantopoulos, arXiv:mtrl-th/9602003, 1996"}, {"quantity": "isotropic shear modulus", "value": 209.9, "source": "quoted by Shi et al., Materials, 2025"}, {"quantity": "isotropic Young's modulus", "value": 528, "source": "quoted by Wikipedia"}, {"quantity": "isotropic Poisson's ratio", "value": 0.26, "conditions": "at room temperature", "source": "quoted by Wikipedia"}, {"quantity": "elastic constant C₁₁", "value": 580, "conditions": "at room temperature, on a single crystal", "source": "quoted by Yousefpour and Bhattacharya, arXiv:2612.09144, 2026"}, {"quantity": "elastic constant C₁₂", "value": 242, "conditions": "at room temperature, on a single crystal", "source": "quoted by Yousefpour and Bhattacharya, arXiv:2612.09144, 2026"}, {"quantity": "elastic constant C₄₄", "value": 256, "conditions": "at room temperature, on a single crystal", "source": "quoted by Yousefpour and Bhattacharya, arXiv:2612.09144, 2026"}, {"quantity": "slope of the bulk modulus with pressure", "value": 5.3, "conditions": "by x-ray diffraction under pressure, on a powder", "source": "Monteseguro et al., Scientific Reports, 2019"}, {"quantity": "hardness", "value": 2.02, "conditions": "a Vickers hardness", "source": "quoted by Temesi et al., Materials, 2024"}], "calculated": {"learned potentials": [{"method": "PET-MAD, Reuss's bound at 300 K, on a structure that the potential relaxed and DFT didn't", "program": "the learned potential PET-MAD", "relaxed_again_from": "r²SCAN", "calculation": "quasi-harmonic phonons in a learned potential", "values": {"bulk modulus": 271}, "details": {"bulk modulus": "and 277.0 at 0 K without vibrations"}, "minus_measured": {"bulk modulus": -84}, "vCPU_hours": 0.049, "longest_run": "The learned potential PET-MAD, relaxation, and quasi-harmonic phonons in supercells (1-atom unit cell): 33 s on 4 vCPUs (AMD EPYC)"}, {"method": "PET-OMAD, Reuss's bound at 300 K, on a structure that the potential relaxed and DFT didn't", "program": "the learned potential PET-OMAD", "relaxed_again_from": "r²SCAN", "calculation": "quasi-harmonic phonons in a learned potential", "values": {"bulk modulus": 354}, "details": {"bulk modulus": "and 368.1 at 0 K without vibrations"}, "minus_measured": {"bulk modulus": -1}, "vCPU_hours": 0.036, "longest_run": "The learned potential PET-OMAD, relaxation, and quasi-harmonic phonons in supercells (1-atom unit cell): 24 s on 4 vCPUs (AMD EPYC)"}, {"method": "PET-OMat, Reuss's bound at 300 K, on a structure that the potential relaxed and DFT didn't", "program": "the learned potential PET-OMat", "relaxed_again_from": "r²SCAN", "calculation": "quasi-harmonic phonons in a learned potential", "values": {"bulk modulus": 327}, "details": {"bulk modulus": "and 336.7 at 0 K without vibrations"}, "minus_measured": {"bulk modulus": -28}, "vCPU_hours": 0.034, "longest_run": "The learned potential PET-OMat, relaxation, and quasi-harmonic phonons in supercells (1-atom unit cell): 23 s on 4 vCPUs (AMD EPYC)"}], "the local density approximation": [{"method": "LDA", "program": "our DFT code", "structure_from": "LDA", "calculation": "small strains", "values": {"bulk modulus": 408, "isotropic shear modulus": 251, "isotropic Young's modulus": 625, "isotropic Poisson's ratio": 0.245, "elastic constant C₁₁": 673, "elastic constant C₁₂": 275, "elastic constant C₄₄": 293}, "minus_measured": {"bulk modulus": 53, "isotropic shear modulus": 41, "isotropic Young's modulus": 97, "isotropic Poisson's ratio": -0.015, "elastic constant C₁₁": 93, "elastic constant C₁₂": 33, "elastic constant C₄₄": 37}, "vCPU_hours": 0.018, "longest_run": "Our DFT code, LDA relaxation in a fixed cell for the elastic constants (1 atom, 30×30×30 k-mesh, 1 step): 9 s on 4 vCPUs (AMD EPYC)"}], "GGAs": [{"method": "AM05", "program": "VASP 6.6.1", "structure_from": "AM05", "calculation": "small strains", "values": {"bulk modulus": 395, "isotropic shear modulus": 250, "isotropic Young's modulus": 618, "isotropic Poisson's ratio": 0.239, "elastic constant C₁₁": 658, "elastic constant C₁₂": 264, "elastic constant C₄₄": 292}, "minus_measured": {"bulk modulus": 40, "isotropic shear modulus": 40, "isotropic Young's modulus": 90, "isotropic Poisson's ratio": -0.021, "elastic constant C₁₁": 78, "elastic constant C₁₂": 22, "elastic constant C₄₄": 36}}, {"method": "BLYP", "program": "our DFT code", "structure_from": "BLYP", "calculation": "small strains", "values": {"bulk modulus": 295, "isotropic shear modulus": 179, "isotropic Young's modulus": 447, "isotropic Poisson's ratio": 0.247, "elastic constant C₁₁": 493, "elastic constant C₁₂": 196, "elastic constant C₄₄": 204}, "minus_measured": {"bulk modulus": -60, "isotropic shear modulus": -31, "isotropic Young's modulus": -81, "isotropic Poisson's ratio": -0.013, "elastic constant C₁₁": -87, "elastic constant C₁₂": -46, "elastic constant C₄₄": -52}, "vCPU_hours": 0.03, "longest_run": "Our DFT code, BLYP relaxation in a fixed cell for the elastic constants (1 atom, 29×29×29 k-mesh, 1 step): 15 s on 4 vCPUs (Intel Xeon)"}, {"method": "PBE", "program": "our DFT code", "structure_from": "PBE", "calculation": "small strains", "values": {"bulk modulus": 350, "isotropic shear modulus": 221, "isotropic Young's modulus": 548, "isotropic Poisson's ratio": 0.239, "elastic constant C₁₁": 586, "elastic constant C₁₂": 232, "elastic constant C₄₄": 256}, "minus_measured": {"bulk modulus": -5, "isotropic shear modulus": 11, "isotropic Young's modulus": 20, "isotropic Poisson's ratio": -0.021, "elastic constant C₁₁": 6, "elastic constant C₁₂": -10, "elastic constant C₄₄": 0}, "vCPU_hours": 0.02, "longest_run": "Our DFT code, PBE relaxation in a fixed cell for the elastic constants (1 atom, 30×30×30 k-mesh, 1 step): 10 s on 4 vCPUs (AMD EPYC)"}, {"method": "PBEsol", "program": "our DFT code", "structure_from": "PBEsol", "calculation": "small strains", "values": {"bulk modulus": 389, "isotropic shear modulus": 243, "isotropic Young's modulus": 604, "isotropic Poisson's ratio": 0.241, "elastic constant C₁₁": 647, "elastic constant C₁₂": 260, "elastic constant C₄₄": 284}, "minus_measured": {"bulk modulus": 34, "isotropic shear modulus": 33, "isotropic Young's modulus": 76, "isotropic Poisson's ratio": -0.019, "elastic constant C₁₁": 67, "elastic constant C₁₂": 18, "elastic constant C₄₄": 28}, "vCPU_hours": 0.022, "longest_run": "Our DFT code, PBEsol relaxation in a fixed cell for the elastic constants (1 atom, 30×30×30 k-mesh, 1 step): 13 s on 4 vCPUs (Intel Xeon)"}, {"method": "PBEsol, Reuss's bound at 300 K, on the crystal relaxed again in that", "program": "Our DFT code; the learned potential PET-OMAD; the learned potential PET-MAD; the learned potential PET-OMat", "relaxed_again_from": "r²SCAN", "calculation": "quasi-harmonic phonons", "notes": ["Learned potentials only chose its wavevectors and screened its stability."], "values": {"bulk modulus": 376}, "details": {"bulk modulus": "and 385.9 at 0 K without vibrations"}, "minus_measured": {"bulk modulus": 21}, "vCPU_hours": 0.25, "longest_run": "Our DFT code, PBEsol single point (6 atoms, 336 k-points): 18 s on 4 vCPUs (Intel Xeon)"}, {"method": "revPBE", "program": "our DFT code", "structure_from": "revPBE", "calculation": "small strains", "values": {"bulk modulus": 338, "isotropic shear modulus": 215, "isotropic Young's modulus": 533, "isotropic Poisson's ratio": 0.237, "elastic constant C₁₁": 568, "elastic constant C₁₂": 223, "elastic constant C₄₄": 249}, "minus_measured": {"bulk modulus": -17, "isotropic shear modulus": 5, "isotropic Young's modulus": 5, "isotropic Poisson's ratio": -0.023, "elastic constant C₁₁": -12, "elastic constant C₁₂": -19, "elastic constant C₄₄": -7}, "vCPU_hours": 0.021, "longest_run": "Our DFT code, revPBE relaxation in a fixed cell for the elastic constants (1 atom, 30×30×30 k-mesh, 1 step): 12 s on 4 vCPUs (AMD EPYC)"}, {"method": "RPBE", "program": "our DFT code", "structure_from": "RPBE", "calculation": "small strains", "values": {"bulk modulus": 333, "isotropic shear modulus": 213, "isotropic Young's modulus": 527, "isotropic Poisson's ratio": 0.237, "elastic constant C₁₁": 562, "elastic constant C₁₂": 219, "elastic constant C₄₄": 246}, "minus_measured": {"bulk modulus": -22, "isotropic shear modulus": 3, "isotropic Young's modulus": -1, "isotropic Poisson's ratio": -0.023, "elastic constant C₁₁": -18, "elastic constant C₁₂": -23, "elastic constant C₄₄": -10}, "vCPU_hours": 0.031, "longest_run": "Our DFT code, RPBE relaxation in a fixed cell for the elastic constants (1 atom, 30×30×30 k-mesh, 1 step): 17 s on 4 vCPUs (Intel Xeon)"}], "GGAs with dispersion forces": [{"method": "BEEF-vdW", "program": "VASP 6.6.1", "structure_from": "BEEF-vdW", "calculation": "small strains", "values": {"bulk modulus": 325, "isotropic shear modulus": 212, "isotropic Young's modulus": 522, "isotropic Poisson's ratio": 0.232, "elastic constant C₁₁": 550, "elastic constant C₁₂": 213, "elastic constant C₄₄": 247}, "minus_measured": {"bulk modulus": -30, "isotropic shear modulus": 2, "isotropic Young's modulus": -6, "isotropic Poisson's ratio": -0.028, "elastic constant C₁₁": -30, "elastic constant C₁₂": -29, "elastic constant C₄₄": -9}}, {"method": "optB86b-vdW", "program": "VASP 6.6.1", "structure_from": "optB86b-vdW", "calculation": "small strains", "values": {"bulk modulus": 368, "isotropic shear modulus": 229, "isotropic Young's modulus": 569, "isotropic Poisson's ratio": 0.242, "elastic constant C₁₁": 610, "elastic constant C₁₂": 246, "elastic constant C₄₄": 267}, "minus_measured": {"bulk modulus": 13, "isotropic shear modulus": 19, "isotropic Young's modulus": 41, "isotropic Poisson's ratio": -0.018, "elastic constant C₁₁": 30, "elastic constant C₁₂": 4, "elastic constant C₄₄": 11}}, {"method": "optB88-vdW", "program": "VASP 6.6.1", "structure_from": "optB88-vdW", "calculation": "small strains", "values": {"bulk modulus": 343, "isotropic shear modulus": 211, "isotropic Young's modulus": 525, "isotropic Poisson's ratio": 0.244, "elastic constant C₁₁": 569, "elastic constant C₁₂": 230, "elastic constant C₄₄": 244}, "minus_measured": {"bulk modulus": -12, "isotropic shear modulus": 1, "isotropic Young's modulus": -3, "isotropic Poisson's ratio": -0.016, "elastic constant C₁₁": -11, "elastic constant C₁₂": -12, "elastic constant C₄₄": -12}}, {"method": "PBE+D3", "program": "our DFT code", "structure_from": "PBE+D3", "calculation": "small strains", "values": {"bulk modulus": 376, "isotropic shear modulus": 240, "isotropic Young's modulus": 593, "isotropic Poisson's ratio": 0.237, "elastic constant C₁₁": 629, "elastic constant C₁₂": 250, "elastic constant C₄₄": 281}, "minus_measured": {"bulk modulus": 21, "isotropic shear modulus": 30, "isotropic Young's modulus": 65, "isotropic Poisson's ratio": -0.023, "elastic constant C₁₁": 49, "elastic constant C₁₂": 8, "elastic constant C₄₄": 25}, "vCPU_hours": 0.018, "longest_run": "Our DFT code, PBE+D3 relaxation in a fixed cell for the elastic constants (1 atom, 30×30×30 k-mesh, 1 step): 9 s on 4 vCPUs (AMD EPYC)"}, {"method": "rev-vdW-DF2", "program": "VASP 6.6.1", "structure_from": "rev-vdW-DF2", "calculation": "small strains", "values": {"bulk modulus": 364, "isotropic shear modulus": 228, "isotropic Young's modulus": 565, "isotropic Poisson's ratio": 0.242, "elastic constant C₁₁": 606, "elastic constant C₁₂": 244, "elastic constant C₄₄": 265}, "minus_measured": {"bulk modulus": 9, "isotropic shear modulus": 18, "isotropic Young's modulus": 37, "isotropic Poisson's ratio": -0.018, "elastic constant C₁₁": 26, "elastic constant C₁₂": 2, "elastic constant C₄₄": 9}}, {"method": "revPBE+D3", "program": "our DFT code", "structure_from": "revPBE+D3", "calculation": "small strains", "values": {"bulk modulus": 388, "isotropic shear modulus": 252, "isotropic Young's modulus": 621, "isotropic Poisson's ratio": 0.234, "elastic constant C₁₁": 650, "elastic constant C₁₂": 257, "elastic constant C₄₄": 297}, "minus_measured": {"bulk modulus": 33, "isotropic shear modulus": 42, "isotropic Young's modulus": 93, "isotropic Poisson's ratio": -0.026, "elastic constant C₁₁": 70, "elastic constant C₁₂": 15, "elastic constant C₄₄": 41}, "vCPU_hours": 0.02, "longest_run": "Our DFT code, revPBE+D3 relaxation in a fixed cell for the elastic constants (1 atom, 30×30×30 k-mesh, 1 step): 11 s on 4 vCPUs (AMD EPYC)"}, {"method": "rVV10", "program": "VASP 6.6.1", "structure_from": "rVV10", "calculation": "small strains", "values": {"bulk modulus": 321, "isotropic shear modulus": 204, "isotropic Young's modulus": 505, "isotropic Poisson's ratio": 0.238, "elastic constant C₁₁": 538, "elastic constant C₁₂": 213, "elastic constant C₄₄": 237}, "minus_measured": {"bulk modulus": -34, "isotropic shear modulus": -6, "isotropic Young's modulus": -23, "isotropic Poisson's ratio": -0.022, "elastic constant C₁₁": -42, "elastic constant C₁₂": -29, "elastic constant C₄₄": -19}}, {"method": "vdW-DF-cx", "program": "VASP 6.6.1", "structure_from": "vdW-DF-cx", "calculation": "small strains", "values": {"bulk modulus": 383, "isotropic shear modulus": 239, "isotropic Young's modulus": 593, "isotropic Poisson's ratio": 0.242, "elastic constant C₁₁": 634, "elastic constant C₁₂": 257, "elastic constant C₄₄": 279}, "minus_measured": {"bulk modulus": 28, "isotropic shear modulus": 29, "isotropic Young's modulus": 65, "isotropic Poisson's ratio": -0.018, "elastic constant C₁₁": 54, "elastic constant C₁₂": 15, "elastic constant C₄₄": 23}}, {"method": "vdW-DF2", "program": "VASP 6.6.1", "structure_from": "vdW-DF2", "calculation": "small strains", "values": {"bulk modulus": 263, "isotropic shear modulus": 165, "isotropic Young's modulus": 409, "isotropic Poisson's ratio": 0.241, "elastic constant C₁₁": 443, "elastic constant C₁₂": 173, "elastic constant C₄₄": 188}, "minus_measured": {"bulk modulus": -92, "isotropic shear modulus": -45, "isotropic Young's modulus": -119, "isotropic Poisson's ratio": -0.019, "elastic constant C₁₁": -137, "elastic constant C₁₂": -69, "elastic constant C₄₄": -68}}, {"method": "vdW-DF3-opt2", "program": "VASP 6.6.1", "structure_from": "vdW-DF3-opt2", "calculation": "small strains", "values": {"bulk modulus": 367, "isotropic shear modulus": 229, "isotropic Young's modulus": 569, "isotropic Poisson's ratio": 0.242, "elastic constant C₁₁": 610, "elastic constant C₁₂": 246, "elastic constant C₄₄": 267}, "minus_measured": {"bulk modulus": 12, "isotropic shear modulus": 19, "isotropic Young's modulus": 41, "isotropic Poisson's ratio": -0.018, "elastic constant C₁₁": 30, "elastic constant C₁₂": 4, "elastic constant C₄₄": 11}}], "meta-GGAs": [{"method": "LAK", "program": "VASP 6.6.1", "structure_from": "LAK", "calculation": "small strains", "values": {"bulk modulus": 333, "isotropic shear modulus": 223, "isotropic Young's modulus": 547, "isotropic Poisson's ratio": 0.227, "elastic constant C₁₁": 576, "elastic constant C₁₂": 212, "elastic constant C₄₄": 255}, "minus_measured": {"bulk modulus": -22, "isotropic shear modulus": 13, "isotropic Young's modulus": 19, "isotropic Poisson's ratio": -0.033, "elastic constant C₁₁": -4, "elastic constant C₁₂": -30, "elastic constant C₄₄": -1}}, {"method": "MS2", "program": "VASP 6.6.1", "structure_from": "MS2", "calculation": "small strains", "values": {"bulk modulus": 401, "isotropic shear modulus": 253, "isotropic Young's modulus": 627, "isotropic Poisson's ratio": 0.24, "elastic constant C₁₁": 669, "elastic constant C₁₂": 267, "elastic constant C₄₄": 294}, "minus_measured": {"bulk modulus": 46, "isotropic shear modulus": 43, "isotropic Young's modulus": 99, "isotropic Poisson's ratio": -0.02, "elastic constant C₁₁": 89, "elastic constant C₁₂": 25, "elastic constant C₄₄": 38}}, {"method": "OFR2", "program": "VASP 6.6.1", "structure_from": "OFR2", "calculation": "small strains", "values": {"bulk modulus": 384, "isotropic shear modulus": 236, "isotropic Young's modulus": 588, "isotropic Poisson's ratio": 0.245, "elastic constant C₁₁": 636, "elastic constant C₁₂": 258, "elastic constant C₄₄": 274}, "minus_measured": {"bulk modulus": 29, "isotropic shear modulus": 26, "isotropic Young's modulus": 60, "isotropic Poisson's ratio": -0.015, "elastic constant C₁₁": 56, "elastic constant C₁₂": 16, "elastic constant C₄₄": 18}}, {"method": "revTPSS", "program": "VASP 6.6.1", "structure_from": "revTPSS", "calculation": "small strains", "values": {"bulk modulus": 395, "isotropic shear modulus": 250, "isotropic Young's modulus": 619, "isotropic Poisson's ratio": 0.239, "elastic constant C₁₁": 656, "elastic constant C₁₂": 265, "elastic constant C₄₄": 294}, "minus_measured": {"bulk modulus": 40, "isotropic shear modulus": 40, "isotropic Young's modulus": 91, "isotropic Poisson's ratio": -0.021, "elastic constant C₁₁": 76, "elastic constant C₁₂": 23, "elastic constant C₄₄": 38}}, {"method": "r²SCAN", "program": "our DFT code", "structure_from": "r²SCAN", "calculation": "small strains", "values": {"bulk modulus": 380, "isotropic shear modulus": 239, "isotropic Young's modulus": 593, "isotropic Poisson's ratio": 0.24, "elastic constant C₁₁": 635, "elastic constant C₁₂": 252, "elastic constant C₄₄": 277}, "minus_measured": {"bulk modulus": 25, "isotropic shear modulus": 29, "isotropic Young's modulus": 65, "isotropic Poisson's ratio": -0.02, "elastic constant C₁₁": 55, "elastic constant C₁₂": 10, "elastic constant C₄₄": 21}, "vCPU_hours": 0.12, "longest_run": "Our DFT code, r²SCAN relaxation in a fixed cell for the elastic constants (1 atom, 30×30×30 k-mesh, 1 step): 14 s on 16 vCPUs (AMD EPYC)"}, {"method": "r²SCAN", "program": "VASP 6.6.1", "structure_from": "r²SCAN", "calculation": "small strains", "values": {"bulk modulus": 381, "isotropic shear modulus": 239, "isotropic Young's modulus": 594, "isotropic Poisson's ratio": 0.24, "elastic constant C₁₁": 637, "elastic constant C₁₂": 253, "elastic constant C₄₄": 278}, "minus_measured": {"bulk modulus": 26, "isotropic shear modulus": 29, "isotropic Young's modulus": 66, "isotropic Poisson's ratio": -0.02, "elastic constant C₁₁": 57, "elastic constant C₁₂": 11, "elastic constant C₄₄": 22}}, {"method": "r²SCAN+D3", "program": "our DFT code", "structure_from": "r²SCAN+D3", "calculation": "small strains", "values": {"bulk modulus": 392, "isotropic shear modulus": 248, "isotropic Young's modulus": 614, "isotropic Poisson's ratio": 0.239, "elastic constant C₁₁": 655, "elastic constant C₁₂": 260, "elastic constant C₄₄": 289}, "minus_measured": {"bulk modulus": 37, "isotropic shear modulus": 38, "isotropic Young's modulus": 86, "isotropic Poisson's ratio": -0.021, "elastic constant C₁₁": 75, "elastic constant C₁₂": 18, "elastic constant C₄₄": 33}, "vCPU_hours": 0.049, "longest_run": "Our DFT code, r²SCAN+D3 relaxation in a fixed cell for the elastic constants (1 atom, 30×30×30 k-mesh, 1 step): 6 s on 16 vCPUs (AMD EPYC)"}, {"method": "r²SCAN+D4", "program": "our DFT code", "structure_from": "r²SCAN+D4", "calculation": "small strains", "values": {"bulk modulus": 389, "isotropic shear modulus": 245, "isotropic Young's modulus": 607, "isotropic Poisson's ratio": 0.24, "elastic constant C₁₁": 650, "elastic constant C₁₂": 259, "elastic constant C₄₄": 285}, "minus_measured": {"bulk modulus": 34, "isotropic shear modulus": 35, "isotropic Young's modulus": 79, "isotropic Poisson's ratio": -0.02, "elastic constant C₁₁": 70, "elastic constant C₁₂": 17, "elastic constant C₄₄": 29}, "vCPU_hours": 0.082, "longest_run": "Our DFT code, r²SCAN+D4 relaxation in a fixed cell for the elastic constants (1 atom, 30×30×30 k-mesh, 1 step): 10 s on 16 vCPUs (Intel Xeon)"}, {"method": "r²SCAN+rVV10", "program": "our DFT code", "structure_from": "r²SCAN+rVV10", "calculation": "small strains", "values": {"bulk modulus": 392, "isotropic shear modulus": 247, "isotropic Young's modulus": 613, "isotropic Poisson's ratio": 0.24, "elastic constant C₁₁": 655, "elastic constant C₁₂": 261, "elastic constant C₄₄": 288}, "minus_measured": {"bulk modulus": 37, "isotropic shear modulus": 37, "isotropic Young's modulus": 85, "isotropic Poisson's ratio": -0.02, "elastic constant C₁₁": 75, "elastic constant C₁₂": 19, "elastic constant C₄₄": 32}, "vCPU_hours": 0.067, "longest_run": "Our DFT code, r²SCAN+rVV10 relaxation in a fixed cell for the elastic constants (1 atom, 30×30×30 k-mesh, 1 step): 8 s on 16 vCPUs (AMD EPYC)"}, {"method": "r²SCAN, Reuss's bound at 300 K", "program": "Our DFT code; the learned potential PET-OMAD; the learned potential PET-MAD; the learned potential PET-OMat", "structure_from": "r²SCAN", "calculation": "quasi-harmonic phonons", "notes": ["Learned potentials only chose its wavevectors and screened its stability."], "values": {"bulk modulus": 366}, "details": {"bulk modulus": "and 376.6 at 0 K without vibrations"}, "minus_measured": {"bulk modulus": 11}, "vCPU_hours": 0.64, "longest_run": "Our DFT code, r²SCAN single point (6 atoms, 336 k-points): 54 s on 4 vCPUs (AMD EPYC)"}, {"method": "SCAN", "program": "VASP 6.6.1", "structure_from": "SCAN", "calculation": "small strains", "values": {"bulk modulus": 413, "isotropic shear modulus": 262, "isotropic Young's modulus": 649, "isotropic Poisson's ratio": 0.238, "elastic constant C₁₁": 702, "elastic constant C₁₂": 268, "elastic constant C₄₄": 298}, "minus_measured": {"bulk modulus": 58, "isotropic shear modulus": 52, "isotropic Young's modulus": 121, "isotropic Poisson's ratio": -0.022, "elastic constant C₁₁": 122, "elastic constant C₁₂": 26, "elastic constant C₄₄": 42}}], "hybrid functionals": [{"method": "HSE06", "program": "our DFT code", "structure_from": "HSE06", "calculation": "small strains in HSE06", "notes": ["Our DFT code strained the relaxed crystal in HSE06. Its stresses are corrected for a coarse k-mesh by runs of r²SCAN."], "caution": "Some of these results are doubtful; see the notes after them.", "values": {"bulk modulus": 399, "isotropic shear modulus": 263, "isotropic Young's modulus": 646, "isotropic Poisson's ratio": 0.23, "elastic constant C₁₁": 678, "elastic constant C₁₂": 260, "elastic constant C₄₄": 306}, "minus_measured": {"bulk modulus": 44, "isotropic shear modulus": 53, "isotropic Young's modulus": 118, "isotropic Poisson's ratio": -0.03, "elastic constant C₁₁": 98, "elastic constant C₁₂": 18, "elastic constant C₄₄": 50}, "vCPU_hours": 1.5, "longest_run": "Our DFT code, HSE06 single point for the elastic constants (1 atom, 17×17×17 k-mesh): 89 s on 16 vCPUs (AMD EPYC)", "notes_on_the_results": {"notes": ["With 4,913 k-points on the coarse mesh in place of 3,375, the bulk and shear moduli are 399 and 258 GPa, and single strains' stiffnesses move by up to 3%."]}}, {"method": "HSE06+D3", "program": "our DFT code", "structure_from": "HSE06+D3", "calculation": "small strains in HSE06", "notes": ["Our DFT code strained the relaxed crystal in HSE06+D3. Its stresses are corrected for a coarse k-mesh by runs of r²SCAN+rVV10."], "caution": "Some of these results are doubtful; see the notes after them.", "values": {"bulk modulus": 439, "isotropic shear modulus": 291, "isotropic Young's modulus": 715, "isotropic Poisson's ratio": 0.228, "elastic constant C₁₁": 741, "elastic constant C₁₂": 288, "elastic constant C₄₄": 344}, "minus_measured": {"bulk modulus": 84, "isotropic shear modulus": 81, "isotropic Young's modulus": 187, "isotropic Poisson's ratio": -0.032, "elastic constant C₁₁": 161, "elastic constant C₁₂": 46, "elastic constant C₄₄": 88}, "vCPU_hours": 1.1, "longest_run": "Our DFT code, HSE06+D3 single point for the elastic constants (1 atom, 17×17×17 k-mesh): 79 s on 16 vCPUs (AMD EPYC)", "notes_on_the_results": {"notes": ["With 4,913 k-points on the coarse mesh in place of 3,375, the bulk and shear moduli are 439 and 286 GPa, and single strains' stiffnesses move by up to 3%."]}}, {"method": "HSEsol", "program": "our DFT code", "structure_from": "HSEsol", "calculation": "small strains in a hybrid", "notes": ["Our DFT code strained the relaxed crystal in HSEsol. Its stresses are corrected for a coarse k-mesh by runs of r²SCAN."], "caution": "Some of these results are doubtful; see the notes after them.", "values": {"bulk modulus": 424, "isotropic shear modulus": 277, "isotropic Young's modulus": 683, "isotropic Poisson's ratio": 0.232, "elastic constant C₁₁": 717, "elastic constant C₁₂": 278, "elastic constant C₄₄": 324}, "minus_measured": {"bulk modulus": 69, "isotropic shear modulus": 67, "isotropic Young's modulus": 155, "isotropic Poisson's ratio": -0.028, "elastic constant C₁₁": 137, "elastic constant C₁₂": 36, "elastic constant C₄₄": 68}, "vCPU_hours": 1.2, "longest_run": "Our DFT code, HSEsol relaxation in a fixed cell for the elastic constants (1 atom, 15×15×15 k-mesh, 1 step): 65 s on 16 vCPUs (AMD EPYC)", "notes_on_the_results": {"notes": ["With 4,913 k-points on the coarse mesh in place of 3,375, the bulk and shear moduli are 424 and 272 GPa, and single strains' stiffnesses move by up to 3%."]}}, {"method": "r²SCAN0", "program": "our DFT code", "structure_from": "r²SCAN0", "calculation": "small strains in a hybrid", "notes": ["Our DFT code strained the relaxed crystal in r²SCAN0. Its stresses are corrected for a coarse k-mesh by runs of r²SCAN."], "caution": "Some of these results are doubtful; see the notes after them.", "values": {"bulk modulus": 419, "isotropic shear modulus": 284, "isotropic Young's modulus": 695, "isotropic Poisson's ratio": 0.223, "elastic constant C₁₁": 718, "elastic constant C₁₂": 269, "elastic constant C₄₄": 333}, "minus_measured": {"bulk modulus": 64, "isotropic shear modulus": 74, "isotropic Young's modulus": 167, "isotropic Poisson's ratio": -0.037, "elastic constant C₁₁": 138, "elastic constant C₁₂": 27, "elastic constant C₄₄": 77}, "vCPU_hours": 2.4, "longest_run": "Our DFT code, r²SCAN0 relaxation in a fixed cell for the elastic constants (1 atom, 15×15×15 k-mesh, 1 step): 2.9 min on 16 vCPUs (AMD EPYC)", "notes_on_the_results": {"notes": ["With 4,913 k-points on the coarse mesh in place of 3,375, the bulk and shear moduli are 419 and 267 GPa, and single strains' stiffnesses move by up to 8%."]}}, {"method": "r²SCANh", "program": "our DFT code", "structure_from": "r²SCANh", "calculation": "small strains in a hybrid", "notes": ["Our DFT code strained the relaxed crystal in r²SCANh. Its stresses are corrected for a coarse k-mesh by runs of r²SCAN."], "caution": "Some of these results are doubtful; see the notes after them.", "values": {"bulk modulus": 396, "isotropic shear modulus": 258, "isotropic Young's modulus": 636, "isotropic Poisson's ratio": 0.232, "elastic constant C₁₁": 672, "elastic constant C₁₂": 258, "elastic constant C₄₄": 300}, "minus_measured": {"bulk modulus": 41, "isotropic shear modulus": 48, "isotropic Young's modulus": 108, "isotropic Poisson's ratio": -0.028, "elastic constant C₁₁": 92, "elastic constant C₁₂": 16, "elastic constant C₄₄": 44}, "vCPU_hours": 1.8, "longest_run": "Our DFT code, r²SCANh relaxation in a fixed cell for the elastic constants (1 atom, 15×15×15 k-mesh, 1 step): 2.0 min on 16 vCPUs (Intel Xeon)", "notes_on_the_results": {"notes": ["With 4,913 k-points on the coarse mesh in place of 3,375, the bulk and shear moduli are 396 and 254 GPa, and single strains' stiffnesses move by up to 2%."]}}], "the RPA": [{"method": "RPA", "program": "VASP 6.6.1; our DFT code", "structure_from": "r²SCAN", "calculation": "the RPA on the bulk modulus", "uncertainty_of_the_calculation": {"bulk modulus": 18}, "values": {"bulk modulus": 360}, "minus_measured": {"bulk modulus": 5}}]}, "without_a_value": [{"methods": ["AFQMC on the volume, on r²SCAN in our DFT code"], "why": "Our set-up doesn't run it: As it's set up here, AFQMC walks closed shells at one k-point, so it takes only an insulator without moments, and this crystal isn't one."}], "notes_on_the_results": {"notes_on_several_methods": [{"methods": ["B3LYP", "HSE06", "HSE06+D3", "HSEsol", "PBE0", "r²SCAN0", "r²SCANh"], "note": "r²SCAN has next to no gap there, so that correction is rough."}]}}